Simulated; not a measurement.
{"formula": "CaF2", "space_group": "Fm-3m", "property": "thermal conductivity of the lattice", "units": {"thermal conductivity of the lattice": "W/(m K)"}, "notes": ["Defects scatter too, so a real sample's value tends to lie below a perfect crystal's.", "The starting structure is a measured one from the Crystallography Open Database, with 3 atoms in the primitive cell.", "A method without structure_from relaxed the crystal itself. Its time sums all of its runs on this crystal, with any search of magnetic orders. A method with structure_from starts from that ground state, whose runs its time leaves out, and so does one with relaxed_again_from, which then relaxes the crystal by its own method. Runs on elements and free atoms, which many crystals share, are mostly left out too. Machines differ, so like runs' times can differ severalfold. K-points are counted before symmetry."], "measured": [{"quantity": "thermal conductivity of the lattice", "value": 9.7, "conditions": "at room temperature, by a dynamic two-strip method", "source": "quoted by Faraji et al., arXiv:2102.06745, 2021"}], "calculated": {"other methods": [{"method": "Slack's formula on r²SCAN's elastic constants, at 300 K", "program": "dft", "structure_from": "r²SCAN", "calculation": "Christoffel's equation for sound", "notes": ["This is Slack's formula, with a Grüneisen parameter that is only guessed from Poisson's ratio. No scattering of phonons was calculated, and it is often over twofold off."], "values": {"thermal conductivity of the lattice": 14.6}, "minus_measured": {"thermal conductivity of the lattice": 4.9}, "vCPU_hours": 0.0067, "longest_run": "r²SCAN relaxation in a fixed cell for the elastic constants (3 atoms, 432 k-points, 3 steps): 3 s on 4 vCPUs (AMD EPYC 9R45)"}]}}